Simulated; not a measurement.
{"formula": "CdO", "space_group": "Fm-3m", "property": "permittivity and refractive index", "units": {}, "notes": ["A static permittivity can change greatly with temperature where a phonon is soft.", "An index that is measured with visible or near-infrared light lies above its long-wavelength limit, and the more so the nearer the light is to the gap.", "The starting structure is a measured one from the Crystallography Open Database, with 2 atoms in the primitive cell.", "A method without structure_from relaxed the crystal itself. Its time sums all of its runs on this crystal, with any search of magnetic orders. A method with structure_from starts from that ground state, whose runs its time leaves out, and so does one with relaxed_again_from, which then relaxes the crystal by its own method. Runs on elements and free atoms, which many crystals share, are mostly left out too. Machines differ, so like runs' times can differ severalfold. K-points are counted before symmetry."], "measured": [{"quantity": "static permittivity", "value": 21.9, "source": "quoted by Liu et al., Physical Review Applied, 2016"}, {"quantity": "electronic permittivity", "value": 5.4, "source": "quoted on the web site ucl.ac.uk"}, {"quantity": "refractive index", "value": 2.49, "conditions": "for lithium light of 671 nm", "source": "quoted by the Handbook of Mineralogy"}], "calculated": {"meta-GGAs": [{"method": "r²SCAN", "program": "dft", "structure_from": "r²SCAN+D4", "calculation": "the dielectric response", "qualified_as": {"refractive index": "of the electrons alone, at long wavelengths; not at the measured wavelength"}, "values": {"electronic permittivity": 5.79, "refractive index": 2.41}, "minus_measured": {"electronic permittivity": 0.39}, "vCPU_hours": 0.059, "longest_run": "r²SCAN DFPT permittivity and Born charges with their ground state (2 atoms, 8×8×8 k-mesh, 10×10×10 non-uniform k-mesh for the field's response in a reduced basis): 46 s on 4 vCPUs (Intel Xeon)", "time_is_shared_with": ["r²SCAN+D4"]}, {"method": "r²SCAN+D3", "program": "dft", "structure_from": "r²SCAN+D3", "calculation": "the dielectric response", "qualified_as": {"refractive index": "of the electrons alone, at long wavelengths; not at the measured wavelength"}, "caution": "Some of these results are doubtful; see the notes after them.", "values": {"static permittivity": 16.6, "electronic permittivity": 5.78, "refractive index": 2.4}, "minus_measured": {"static permittivity": -5.3, "electronic permittivity": 0.38}, "vCPU_hours": 0.031, "longest_run": "r²SCAN+D3 DFPT Γ-point phonons, permittivity and Born charges with their ground state (2 atoms, 8×8×8 k-mesh, 10×10×10 non-uniform k-mesh for the field's response in a reduced basis): 28 s on 4 vCPUs (Intel Xeon)", "notes_on_the_results": {"notes": ["The k-mesh may be coarse for the vibrations. It wasn't refined further, since a small error in their forces would change the static permittivity by under 4%."]}}, {"method": "r²SCAN+D4", "program": "dft", "structure_from": "r²SCAN+D4", "calculation": "the dielectric response", "values": {"static permittivity": 16.9}, "minus_measured": {"static permittivity": -5.0}, "vCPU_hours": 0.059, "longest_run": "r²SCAN DFPT permittivity and Born charges with their ground state (2 atoms, 8×8×8 k-mesh, 10×10×10 non-uniform k-mesh for the field's response in a reduced basis): 46 s on 4 vCPUs (Intel Xeon)", "time_is_shared_with": ["r²SCAN"]}], "hybrid functionals": [{"method": "B3LYP", "program": "dft", "structure_from": "B3LYP", "calculation": "the dielectric response", "qualified_as": {"refractive index": "of the electrons alone, at long wavelengths; not at the measured wavelength"}, "caution": "Some of these results are doubtful; see the notes after them.", "values": {"static permittivity": 21.2, "electronic permittivity": 5.36, "refractive index": 2.32}, "minus_measured": {"static permittivity": -0.7, "electronic permittivity": -0.04}, "vCPU_hours": 0.62, "longest_run": "r²SCAN DFPT permittivity and Born charges with their ground state (2 atoms, 9×9×9 k-mesh, 12×12×12 non-uniform k-mesh for the field's response in a reduced basis): 61 s on 4 vCPUs (Intel Xeon)", "notes_on_the_results": {"notes": ["The field's k-mesh was a little too coarse. So the response is corrected by two thirds of the change that r²SCAN shows from that mesh to a converged one, since HSE06's electronic permittivity changed by about that share in our tests."]}}, {"method": "HSE06", "program": "dft", "structure_from": "HSE06", "calculation": "the dielectric response", "qualified_as": {"refractive index": "of the electrons alone, at long wavelengths; not at the measured wavelength"}, "values": {"static permittivity": 18.6, "electronic permittivity": 5.2, "refractive index": 2.28}, "minus_measured": {"static permittivity": -3.3, "electronic permittivity": -0.2}, "vCPU_hours": 0.27, "longest_run": "HSE06 DFPT Γ-point phonons with their ground state (2 atoms, 10×10×10 k-mesh): 31 s on 16 vCPUs (Intel Xeon)"}, {"method": "HSE06+D3", "program": "dft", "structure_from": "HSE06+D3", "calculation": "the dielectric response", "qualified_as": {"refractive index": "of the electrons alone, at long wavelengths; not at the measured wavelength"}, "values": {"static permittivity": 16.4, "electronic permittivity": 5.11, "refractive index": 2.26}, "minus_measured": {"static permittivity": -5.5, "electronic permittivity": -0.29}, "vCPU_hours": 0.19, "longest_run": "HSE06 DFPT permittivity and Born charges with their ground state (2 atoms, 6×6×6 k-mesh, 6×6×6 k-mesh for the field's response in a reduced basis, 4×4×4 k-mesh for the exact exchange in that response): 18 s on 16 vCPUs (Intel Xeon)"}, {"method": "HSEsol", "program": "dft", "structure_from": "HSEsol", "calculation": "the dielectric response", "qualified_as": {"refractive index": "of the electrons alone, at long wavelengths; not at the measured wavelength"}, "values": {"static permittivity": 17.1, "electronic permittivity": 5.21, "refractive index": 2.28}, "minus_measured": {"static permittivity": -4.8, "electronic permittivity": -0.19}, "vCPU_hours": 0.52, "longest_run": "HSEsol DFPT Γ-point phonons with their ground state (2 atoms, 8×8×8 k-mesh): 90 s on 16 vCPUs (Intel Xeon)"}, {"method": "PBE0", "program": "dft", "structure_from": "PBE0", "calculation": "the dielectric response", "qualified_as": {"refractive index": "of the electrons alone, at long wavelengths; not at the measured wavelength"}, "values": {"static permittivity": 18.4, "electronic permittivity": 5.13, "refractive index": 2.26}, "minus_measured": {"static permittivity": -3.5, "electronic permittivity": -0.27}, "vCPU_hours": 0.7, "longest_run": "PBE0 DFPT permittivity and Born charges with their ground state (2 atoms, 11×11×11 k-mesh): 1.9 min on 16 vCPUs (Intel Xeon)"}, {"method": "r²SCAN0", "program": "dft", "structure_from": "r²SCAN0", "calculation": "the dielectric response", "qualified_as": {"refractive index": "of the electrons alone, at long wavelengths; not at the measured wavelength"}, "values": {"static permittivity": 15.9, "electronic permittivity": 4.71, "refractive index": 2.17}, "minus_measured": {"static permittivity": -6.0, "electronic permittivity": -0.69}, "vCPU_hours": 0.26, "longest_run": "r²SCAN0 DFPT permittivity and Born charges with their ground state (2 atoms, 6×6×6 k-mesh): 19 s on 16 vCPUs (Intel Xeon)"}, {"method": "r²SCANh", "program": "dft", "structure_from": "r²SCANh", "calculation": "the dielectric response", "qualified_as": {"refractive index": "of the electrons alone, at long wavelengths; not at the measured wavelength"}, "caution": "Some of these results are doubtful; see the notes after them.", "values": {"static permittivity": 16.7, "electronic permittivity": 5.3, "refractive index": 2.3}, "minus_measured": {"static permittivity": -5.2, "electronic permittivity": -0.1}, "vCPU_hours": 0.26, "longest_run": "r²SCAN DFPT permittivity and Born charges with their ground state (2 atoms, 8×8×8 k-mesh, 10×10×10 non-uniform k-mesh for the field's response in a reduced basis): 23 s on 4 vCPUs (Intel Xeon)", "notes_on_the_results": {"notes": ["The field's k-mesh was a little too coarse. So the response is corrected by two thirds of the change that r²SCAN shows from that mesh to a converged one, since HSE06's electronic permittivity changed by about that share in our tests."]}}]}, "without_a_value": [{"methods": ["the dielectric response, on r²SCAN"], "why": "It ran, and gave no value of this that we count. Its report says: This tool's values are printed only as calculated, and are too unsure to count as results. In r²SCAN the gap is only 0.10 eV, which is under the limit that we set for relying on the response to a field."}, {"methods": ["a repeat of the dielectric response, on r²SCAN"], "why": "It ran, and gave no value of this that we count. Its report says: In r²SCAN the gap is only 0.10 eV, which is under the limit that we set for relying on the response to a field."}, {"methods": ["the dielectric response, on LDA"], "why": "Our set-up doesn't run it: A permittivity needs an insulator, and this crystal has no gap, or almost none. That goes by its ground state in LDA, and not by the real crystal."}, {"methods": ["the dielectric response, on PBEsol"], "why": "Our set-up doesn't run it: A permittivity needs an insulator, and this crystal has no gap, or almost none. That goes by its ground state in PBEsol, and not by the real crystal."}, {"methods": ["the dielectric response, on RPBE"], "why": "Our set-up doesn't run it: A permittivity needs an insulator, and this crystal has no gap, or almost none. That goes by its ground state in RPBE, and not by the real crystal."}, {"methods": ["the dielectric response, on revPBE"], "why": "Our set-up doesn't run it: A permittivity needs an insulator, and this crystal has no gap, or almost none. That goes by its ground state in revPBE, and not by the real crystal."}, {"methods": ["the dielectric response, on BLYP"], "why": "Our set-up doesn't run it: A permittivity needs an insulator, and this crystal has no gap, or almost none. That goes by its ground state in BLYP, and not by the real crystal."}, {"methods": ["the dielectric response, on revPBE+D3"], "why": "Our set-up doesn't run it: A permittivity needs an insulator, and this crystal has no gap, or almost none. That goes by its ground state in revPBE+D3, and not by the real crystal."}, {"methods": ["the dielectric response, on r²SCAN+rVV10"], "why": "It ran, and gave no value of this that we count. Its report says: This tool's values are printed only as calculated, and are too unsure to count as results. In r²SCAN+rVV10 the gap is only 0.08 eV, which is under the limit that we set for relying on the response to a field."}, {"methods": ["the dielectric response, on PBE"], "why": "Our set-up doesn't run it: A permittivity needs an insulator, and this crystal has no gap, or almost none. That goes by its ground state in PBE, and not by the real crystal."}, {"methods": ["the dielectric response, on PBE+D3"], "why": "Our set-up doesn't run it: A permittivity needs an insulator, and this crystal has no gap, or almost none. That goes by its ground state in PBE+D3, and not by the real crystal."}]}